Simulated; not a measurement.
{"formula": "ErPt2", "space_group": "Fd-3m", "property": "formation and cohesive energy", "units": {"formation energy": "eV per atom", "cohesive energy": "eV per atom"}, "notes": ["A measured enthalpy of formation is usually for about 298 K, and from the elements in their standard states. It includes zero-point motion and the heat that the compound and its elements take up from 0 K, which a calculated formation energy leaves out.", "The measured volume is a single paper's, mostly at room temperature, and other papers' can differ from it by 1 or 2%.", "The starting structure is a measured one from the Crystallography Open Database, with 6 atoms in the primitive cell.", "Our PAW files hold the 4f electrons of Er in the core, as those of a trivalent ion, so its 4f moments and levels are left out unless a method treats that shell by name.", "A method without structure_from relaxed the crystal itself. Its time sums all of its runs on this crystal, with any search of magnetic orders. A method with structure_from starts from that ground state, whose runs its time leaves out, and so does one with relaxed_again_from, which then relaxes the crystal by its own method. Runs on elements and free atoms, which many crystals share, are mostly left out too. Machines differ, so like runs' times can differ severalfold. K-points are counted before symmetry."], "measured": [{"quantity": "enthalpy of formation", "value": -1.117, "conditions": "give or take 0.029, by direct synthesis calorimetry, taken here to be of the form with space group Fd-3m", "source": "Guo and Kleppa, International Journal of Materials Research, 1996"}, {"quantity": "cohesive energy", "value": 6.12, "conditions": "as an enthalpy, which we made from the first enthalpy of formation above and the elements' measured enthalpies of atomisation at 298 K", "source": "for the elements, Li, A Compendium of Geochemistry, 2000, Table I-2, mostly from the NBS tables of 1982", "remark": "Vibrations, and the free atoms' spin–orbit coupling, usually put such a value below the cohesive energy that is calculated without them, most of all with light or with heavy elements."}], "calculated": {"learned potentials": [{"method": "MACE-MPA-0 (a learned potential that was trained on PBE), at its own relaxed structure and not DFT's", "program": "UPET 0.3.1; MACE 0.3.16; ASE 3.30", "values": {"formation energy": -1.13}, "minus_measured": {"formation energy": -0.013}, "vCPU_hours": 0.11, "longest_run": "The learned potentials MACE-MPA-0, PET-MAD, PET-OMat and PET-OMATPES, relaxation in each (1 atom): 28 s on 4 vCPUs (AMD EPYC)", "time_is_shared_with": ["PET-OMat"]}, {"method": "PET-OMat (a learned potential that was trained on PBE), at its own relaxed structure and not DFT's", "program": "UPET 0.3.1; MACE 0.3.16; ASE 3.30", "values": {"formation energy": -1.122}, "minus_measured": {"formation energy": -0.005}, "vCPU_hours": 0.11, "longest_run": "The learned potentials MACE-MPA-0, PET-MAD, PET-OMat and PET-OMATPES, relaxation in each (1 atom): 28 s on 4 vCPUs (AMD EPYC)", "time_is_shared_with": ["MACE-MPA-0"]}], "the local density approximation": [{"method": "LDA", "program": "our DFT code", "notes": ["Its PAW files were made for PBE, and in tests two programs' LDA formation energies typically differed by 0.01 eV per atom, and by 0.02 in oxides."], "values": {"formation energy": -1.146}, "minus_measured": {"formation energy": -0.029}, "volume_above_measured_percent": -3.1, "vCPU_hours": 0.041, "longest_run": "Our DFT code, LDA relaxation (6 atoms, 7×7×7 k-mesh, 4 steps): 8 s on 4 vCPUs (Intel Xeon)"}], "GGAs": [{"method": "AM05", "program": "VASP 6.6.1", "values": {"formation energy": -1.106}, "minus_measured": {"formation energy": 0.011}, "volume_above_measured_percent": -1.3}, {"method": "BLYP", "program": "our DFT code", "values": {"formation energy": -1.137}, "minus_measured": {"formation energy": -0.02}, "volume_above_measured_percent": 8.6, "vCPU_hours": 0.052, "longest_run": "Our DFT code, BLYP relaxation (6 atoms, 7×7×7 k-mesh, 7 steps): 18 s on 4 vCPUs (Intel Xeon)"}, {"method": "PBE", "program": "VASP 6.6.1", "values": {"formation energy": -1.107}, "minus_measured": {"formation energy": 0.01}, "volume_above_measured_percent": 3.3}, {"method": "PBE", "program": "our DFT code", "values": {"formation energy": -1.104}, "minus_measured": {"formation energy": 0.013}, "volume_above_measured_percent": 3.3, "vCPU_hours": 0.048, "longest_run": "Our DFT code, PBE relaxation (6 atoms, 7×7×7 k-mesh, 5 steps): 12 s on 4 vCPUs (Intel Xeon)"}, {"method": "PBEsol", "program": "our DFT code", "values": {"formation energy": -1.121}, "minus_measured": {"formation energy": -0.004}, "volume_above_measured_percent": -0.8, "vCPU_hours": 0.044, "longest_run": "Our DFT code, PBEsol relaxation (6 atoms, 7×7×7 k-mesh, 5 steps): 12 s on 4 vCPUs (Intel Xeon)"}, {"method": "PBEsol", "program": "VASP 6.6.1", "values": {"formation energy": -1.124}, "minus_measured": {"formation energy": -0.007}, "volume_above_measured_percent": -0.8}, {"method": "revPBE", "program": "our DFT code", "values": {"formation energy": -1.094}, "minus_measured": {"formation energy": 0.023}, "volume_above_measured_percent": 4.9, "vCPU_hours": 0.19, "longest_run": "Our DFT code, revPBE single point (12 atoms, 216 k-points, spin-polarised, light settings): 47 s on 4 vCPUs (Intel Xeon)"}, {"method": "RPBE", "program": "our DFT code", "values": {"formation energy": -1.09}, "minus_measured": {"formation energy": 0.027}, "volume_above_measured_percent": 5.5, "vCPU_hours": 0.21, "longest_run": "Our DFT code, RPBE single point (12 atoms, 216 k-points, spin-polarised, light settings): 51 s on 4 vCPUs (Intel Xeon)"}], "GGAs with dispersion forces": [{"method": "BEEF-vdW", "program": "VASP 6.6.1", "notes": ["Its formation energy is from hcp Er (space group P6_3/mmc) and fcc Pt (space group Fm-3m, ferromagnetic in BEEF-vdW, unlike the real metal)."], "values": {"formation energy": -1.072}, "minus_measured": {"formation energy": 0.045}, "volume_above_measured_percent": 4.7}, {"method": "optB86b-vdW", "program": "VASP 6.6.1", "values": {"formation energy": -1.125}, "minus_measured": {"formation energy": -0.008}, "volume_above_measured_percent": 1.1}, {"method": "optB88-vdW", "program": "VASP 6.6.1", "values": {"formation energy": -1.139}, "minus_measured": {"formation energy": -0.022}, "volume_above_measured_percent": 3.1}, {"method": "PBE+D3", "program": "our DFT code", "values": {"formation energy": -1.09}, "minus_measured": {"formation energy": 0.027}, "volume_above_measured_percent": 0.1, "vCPU_hours": 0.046, "longest_run": "Our DFT code, PBE+D3 relaxation (6 atoms, 7×7×7 k-mesh, 5 steps): 10 s on 4 vCPUs (Intel Xeon)"}, {"method": "rev-vdW-DF2", "program": "VASP 6.6.1", "values": {"formation energy": -1.124}, "minus_measured": {"formation energy": -0.007}, "volume_above_measured_percent": 1.3}, {"method": "revPBE+D3", "program": "our DFT code", "values": {"formation energy": -1.051}, "minus_measured": {"formation energy": 0.066}, "volume_above_measured_percent": -1.2, "vCPU_hours": 0.15, "longest_run": "Our DFT code, revPBE+D3 single point (12 atoms, 216 k-points, spin-polarised, light settings): 29 s on 4 vCPUs (Intel Xeon)"}, {"method": "rVV10", "program": "VASP 6.6.1", "values": {"formation energy": -1.07}, "minus_measured": {"formation energy": 0.047}, "volume_above_measured_percent": 6.3}, {"method": "vdW-DF-cx", "program": "VASP 6.6.1", "values": {"formation energy": -1.125}, "minus_measured": {"formation energy": -0.008}, "volume_above_measured_percent": -0.3}, {"method": "vdW-DF2", "program": "VASP 6.6.1", "values": {"formation energy": -1.088}, "minus_measured": {"formation energy": 0.029}, "volume_above_measured_percent": 12.5}, {"method": "vdW-DF3-opt2", "program": "VASP 6.6.1", "values": {"formation energy": -1.127}, "minus_measured": {"formation energy": -0.01}, "volume_above_measured_percent": 0.9}, {"method": "BEEF-vdW, with its ensemble's spread", "program": "VASP 6.6.1", "relaxed_again_from": "r²SCAN", "uncertainty_of_the_calculation": {"formation energy": 0.11}, "values": {"formation energy": -1.072}, "minus_measured": {"formation energy": 0.045}}], "meta-GGAs": [{"method": "LAK", "program": "VASP 6.6.1", "values": {"formation energy": -1.116}, "minus_measured": {"formation energy": 0.001}, "volume_above_measured_percent": 4.5, "notes_on_the_results": {"notes": ["Its formation energy is from hcp Er (space group P6_3/mmc, with weak ferromagnetic 5d moments in LAK) and fcc Pt (space group Fm-3m, ferromagnetic in LAK, unlike the real metal)."]}}, {"method": "MS2", "program": "VASP 6.6.1", "values": {"formation energy": -1.12}, "minus_measured": {"formation energy": -0.003}, "volume_above_measured_percent": -1.4}, {"method": "OFR2", "program": "VASP 6.6.1", "notes": ["In our tests this functional took one or more elements, which it isn't run on, to energies that seem too low by over 0.1 eV per atom. A compound could do the same."], "values": {"formation energy": -1.154}, "minus_measured": {"formation energy": -0.037}, "volume_above_measured_percent": -0.5}, {"method": "revTPSS", "program": "VASP 6.6.1", "notes": ["In our tests this functional took one or more elements, which it isn't run on, to energies that seem too low by over 0.1 eV per atom. A compound could do the same."], "values": {"formation energy": -1.087}, "minus_measured": {"formation energy": 0.03}, "volume_above_measured_percent": -0.5}, {"method": "r²SCAN+D3", "program": "our DFT code", "values": {"formation energy": -1.199}, "minus_measured": {"formation energy": -0.082}, "volume_above_measured_percent": -0.4, "vCPU_hours": 0.17, "longest_run": "Our DFT code, r²SCAN+D3 single point (12 atoms, 256 k-points, spin-polarised, light settings): 20 s on 4 vCPUs (Intel Xeon)"}, {"method": "SCAN", "program": "VASP 6.6.1", "values": {"formation energy": -1.33}, "minus_measured": {"formation energy": -0.213}, "volume_above_measured_percent": -1.9, "notes_on_the_results": {"notes": ["Its formation energy is from hcp Er (space group P6_3/mmc, with weak ferromagnetic 5d moments in SCAN) and fcc Pt (space group Fm-3m, ferromagnetic in SCAN, unlike the real metal)."]}}], "hybrid functionals": [{"method": "HSE06+D3", "program": "our DFT code", "values": {"formation energy": -1.24}, "minus_measured": {"formation energy": -0.123}, "volume_above_measured_percent": -3.6, "vCPU_hours": 1.8, "longest_run": "Our DFT code, HSE06+D3 relaxation (6 atoms, 5×5×5 k-mesh, 5 steps): 3.4 min on 16 vCPUs (Intel Xeon)", "notes_on_the_results": {"notes": ["Its formation energy is from hcp Er (space group P6_3/mmc, with weak ferromagnetic 5d moments in HSE06+D3) and fcc Pt (space group Fm-3m, ferromagnetic in the lowest state that our search found in HSE06+D3, unlike the real metal; the moments lower it by about 40 meV per atom)."]}}, {"method": "PBE0", "program": "our DFT code", "values": {"formation energy": -1.229}, "minus_measured": {"formation energy": -0.112}, "volume_above_measured_percent": 0.6, "vCPU_hours": 2.3, "longest_run": "Our DFT code, PBE0 relaxation (6 atoms, 5×5×5 k-mesh, spin-polarised, 4 steps): 3.0 min on 16 vCPUs (Intel Xeon)", "notes_on_the_results": {"notes": ["Its formation energy is from hcp Er (space group P6_3/mmc, with weak ferromagnetic 5d moments in PBE0) and fcc Pt (space group Fm-3m, ferromagnetic in the lowest state that our search found in PBE0, unlike the real metal)."]}}, {"method": "r²SCAN0", "program": "our DFT code", "values": {"formation energy": -1.295}, "minus_measured": {"formation energy": -0.178}, "volume_above_measured_percent": -0.7, "vCPU_hours": 1.6, "longest_run": "Our DFT code, r²SCAN0 relaxation (6 atoms, 5×5×5 k-mesh, 5 steps): 2.5 min on 16 vCPUs (AMD EPYC)", "notes_on_the_results": {"notes": ["Its formation energy is from hcp Er (space group P6_3/mmc, with weak ferromagnetic 5d moments in r²SCAN0) and fcc Pt (space group Fm-3m, ferromagnetic in the lowest state that our search found in r²SCAN0, unlike the real metal)."]}}], "the RPA": [{"method": "RPA", "program": "VASP 6.6.1", "structure_from": "r²SCAN", "uncertainty_of_the_calculation": {"formation energy": 0.06}, "notes": ["The RPA's orbitals, r²SCAN's and not PBEsol's, were chosen here partly because they matched measured energies and volumes slightly better, in tests that may have included this crystal."], "values": {"formation energy": -1.14}, "minus_measured": {"formation energy": -0.02}}]}, "without_a_value": [{"methods": ["HSE06 in VASP"], "why": "Our set-up doesn't run it."}, {"methods": ["r²SCAN in ABINIT"], "why": "Our set-up doesn't run it."}, {"methods": ["r²SCAN-L in VASP"], "why": "Our set-up doesn't run it."}, {"methods": ["AFQMC on cohesion, on r²SCAN in our DFT code"], "why": "Our set-up doesn't run it: AFQMC isn't set up for Er, for want of an atomic dataset with which its Hartree–Fock and RPA parts are known to be sound."}, {"methods": ["diffusion Monte Carlo on cohesion, on r²SCAN in our DFT code"], "why": "Our set-up doesn't run it: This tool has no energy for a free atom of Er."}]}